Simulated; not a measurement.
{"formula": "NdVO4", "space_group": "I4_1/amd", "property": "cell", "units": {"volume": "Å³ per atom", "a": "Å", "c": "Å"}, "notes": ["The measured volume is a single paper's, mostly at room temperature, and other papers' can differ from it by 1 or 2%.", "A calculated cell leaves out zero-point and thermal expansion, unless its method names them.", "The starting structure is a measured one from the Crystallography Open Database, with 12 atoms in the primitive cell.", "Our PAW files hold the 4f electrons of Nd in the core, as those of a trivalent ion, so its 4f moments and levels are left out unless a method treats that shell by name.", "The ground states with a U are in PBE+U (U = 2.4 eV on V).", "A method without structure_from relaxed the crystal itself. Its time sums all of its runs on this crystal, with any search of magnetic orders. A method with structure_from starts from that ground state, whose runs its time leaves out, and so does one with relaxed_again_from, which then relaxes the crystal by its own method. Runs on elements and free atoms, which many crystals share, are mostly left out too. Machines differ, so like runs' times can differ severalfold. K-points are counted before symmetry."], "measured": [{"quantity": "volume", "value": 14.39, "conditions": "at an unlisted temperature", "source": "Milligan and Vernon, Journal of Physical Chemistry 56, 145, 1952; COD 1527827"}, {"quantity": "a", "value": 7.33, "conditions": "at an unlisted temperature", "source": "Milligan and Vernon, Journal of Physical Chemistry 56, 145, 1952; COD 1527827"}, {"quantity": "c", "value": 6.43, "conditions": "at an unlisted temperature", "source": "Milligan and Vernon, Journal of Physical Chemistry 56, 145, 1952; COD 1527827"}], "calculated": {"the local density approximation": [{"method": "LDA", "program": "our DFT code", "values": {"volume": 13.94, "a": 7.264, "c": 6.34}, "minus_measured": {"volume": -0.45, "a": -0.066, "c": -0.09}, "volume_above_measured_percent": -3.2, "vCPU_hours": 0.062, "longest_run": "Our DFT code, LDA relaxation (12 atoms, 32 k-points, 7 steps): 10 s on 4 vCPUs (AMD EPYC)"}], "GGAs": [{"method": "AM05", "program": "VASP 6.6.1", "values": {"volume": 14.4, "a": 7.355, "c": 6.389}, "minus_measured": {"volume": 0.01, "a": 0.025, "c": -0.041}, "volume_above_measured_percent": 0.1}, {"method": "BLYP", "program": "our DFT code", "values": {"volume": 15.29, "a": 7.493, "c": 6.534}, "minus_measured": {"volume": 0.9, "a": 0.163, "c": 0.104}, "volume_above_measured_percent": 6.2, "vCPU_hours": 0.07, "longest_run": "Our DFT code, BLYP relaxation (12 atoms, 32 k-points, 6 steps): 12 s on 4 vCPUs (AMD EPYC)"}, {"method": "PBE", "program": "VASP 6.6.1", "values": {"volume": 14.81, "a": 7.419, "c": 6.459}, "minus_measured": {"volume": 0.42, "a": 0.089, "c": 0.029}, "volume_above_measured_percent": 2.9}, {"method": "PBE", "program": "our DFT code", "values": {"volume": 14.85, "a": 7.426, "c": 6.463}, "minus_measured": {"volume": 0.46, "a": 0.096, "c": 0.033}, "volume_above_measured_percent": 3.2, "vCPU_hours": 0.07, "longest_run": "Our DFT code, PBE relaxation (12 atoms, 45 k-points, 6 steps): 14 s on 4 vCPUs (AMD EPYC)"}, {"method": "PBEsol", "program": "our DFT code", "values": {"volume": 14.34, "a": 7.338, "c": 6.39}, "minus_measured": {"volume": -0.05, "a": 0.008, "c": -0.04}, "volume_above_measured_percent": -0.4, "vCPU_hours": 0.061, "longest_run": "Our DFT code, PBEsol relaxation (12 atoms, 45 k-points, 5 steps): 10 s on 4 vCPUs (AMD EPYC)"}, {"method": "PBEsol", "program": "VASP 6.6.1", "values": {"volume": 14.31, "a": 7.333, "c": 6.387}, "minus_measured": {"volume": -0.08, "a": 0.003, "c": -0.043}, "volume_above_measured_percent": -0.6}, {"method": "revPBE", "program": "our DFT code", "values": {"volume": 15.18, "a": 7.49, "c": 6.493}, "minus_measured": {"volume": 0.79, "a": 0.16, "c": 0.063}, "volume_above_measured_percent": 5.4, "vCPU_hours": 0.061, "longest_run": "Our DFT code, revPBE relaxation (12 atoms, 45 k-points, 7 steps): 12 s on 4 vCPUs (AMD EPYC)"}, {"method": "RPBE", "program": "our DFT code", "values": {"volume": 15.29, "a": 7.512, "c": 6.506}, "minus_measured": {"volume": 0.9, "a": 0.182, "c": 0.076}, "volume_above_measured_percent": 6.2, "vCPU_hours": 0.063, "longest_run": "Our DFT code, RPBE relaxation (12 atoms, 45 k-points, 7 steps): 12 s on 4 vCPUs (AMD EPYC)"}], "GGAs with dispersion forces": [{"method": "BEEF-vdW", "program": "VASP 6.6.1", "values": {"volume": 15.01, "a": 7.447, "c": 6.497}, "minus_measured": {"volume": 0.62, "a": 0.117, "c": 0.067}, "volume_above_measured_percent": 4.3}, {"method": "optB86b-vdW", "program": "VASP 6.6.1", "values": {"volume": 14.54, "a": 7.36, "c": 6.439}, "minus_measured": {"volume": 0.15, "a": 0.03, "c": 0.009}, "volume_above_measured_percent": 1.0}, {"method": "optB88-vdW", "program": "VASP 6.6.1", "values": {"volume": 14.65, "a": 7.376, "c": 6.464}, "minus_measured": {"volume": 0.26, "a": 0.046, "c": 0.034}, "volume_above_measured_percent": 1.8}, {"method": "PBE+D3", "program": "our DFT code", "values": {"volume": 14.57, "a": 7.368, "c": 6.443}, "minus_measured": {"volume": 0.18, "a": 0.038, "c": 0.013}, "volume_above_measured_percent": 1.2, "vCPU_hours": 0.083, "longest_run": "Our DFT code, PBE+D3 relaxation (12 atoms, 45 k-points, 8 steps): 21 s on 4 vCPUs (AMD EPYC)"}, {"method": "rev-vdW-DF2", "program": "VASP 6.6.1", "values": {"volume": 14.57, "a": 7.367, "c": 6.445}, "minus_measured": {"volume": 0.18, "a": 0.037, "c": 0.015}, "volume_above_measured_percent": 1.2}, {"method": "revPBE+D3", "program": "our DFT code", "values": {"volume": 14.62, "a": 7.372, "c": 6.457}, "minus_measured": {"volume": 0.23, "a": 0.042, "c": 0.027}, "volume_above_measured_percent": 1.6, "vCPU_hours": 0.069, "longest_run": "Our DFT code, revPBE+D3 relaxation (12 atoms, 45 k-points, 7 steps): 12 s on 4 vCPUs (AMD EPYC)"}, {"method": "rVV10", "program": "VASP 6.6.1", "values": {"volume": 14.89, "a": 7.408, "c": 6.511}, "minus_measured": {"volume": 0.5, "a": 0.078, "c": 0.081}, "volume_above_measured_percent": 3.4}, {"method": "vdW-DF-cx", "program": "VASP 6.6.1", "values": {"volume": 14.43, "a": 7.347, "c": 6.416}, "minus_measured": {"volume": 0.04, "a": 0.017, "c": -0.014}, "volume_above_measured_percent": 0.2}, {"method": "vdW-DF2", "program": "VASP 6.6.1", "values": {"volume": 15.45, "a": 7.496, "c": 6.601}, "minus_measured": {"volume": 1.06, "a": 0.166, "c": 0.171}, "volume_above_measured_percent": 7.4}, {"method": "vdW-DF3-opt2", "program": "VASP 6.6.1", "values": {"volume": 14.5, "a": 7.354, "c": 6.436}, "minus_measured": {"volume": 0.11, "a": 0.024, "c": 0.006}, "volume_above_measured_percent": 0.8}], "meta-GGAs": [{"method": "LAK", "program": "VASP 6.6.1", "values": {"volume": 14.8, "a": 7.392, "c": 6.5}, "minus_measured": {"volume": 0.41, "a": 0.062, "c": 0.07}, "volume_above_measured_percent": 2.8}, {"method": "MS2", "program": "VASP 6.6.1", "values": {"volume": 14.39, "a": 7.343, "c": 6.406}, "minus_measured": {"volume": 0.0, "a": 0.013, "c": -0.024}, "volume_above_measured_percent": 0.0}, {"method": "revTPSS", "program": "VASP 6.6.1", "values": {"volume": 14.61, "a": 7.386, "c": 6.43}, "minus_measured": {"volume": 0.22, "a": 0.056, "c": 0.0}, "volume_above_measured_percent": 1.5}, {"method": "r²SCAN", "program": "our DFT code", "values": {"volume": 14.54, "a": 7.362, "c": 6.437}, "minus_measured": {"volume": 0.15, "a": 0.032, "c": 0.007}, "volume_above_measured_percent": 1.0, "vCPU_hours": 0.11, "longest_run": "Our DFT code, r²SCAN relaxation (12 atoms, 45 k-points, 6 steps): 39 s on 4 vCPUs (Intel Xeon)"}, {"method": "r²SCAN", "program": "VASP 6.6.1", "values": {"volume": 14.53, "a": 7.36, "c": 6.436}, "minus_measured": {"volume": 0.14, "a": 0.03, "c": 0.006}, "volume_above_measured_percent": 0.9}, {"method": "r²SCAN+D3", "program": "our DFT code", "values": {"volume": 14.42, "a": 7.338, "c": 6.427}, "minus_measured": {"volume": 0.03, "a": 0.008, "c": -0.003}, "volume_above_measured_percent": 0.2, "vCPU_hours": 0.073, "longest_run": "Our DFT code, r²SCAN+D3 single point (12 atoms, 4×4×4 k-mesh, spin-polarised): 9 s on 4 vCPUs (AMD EPYC)"}, {"method": "r²SCAN+D4", "program": "our DFT code", "values": {"volume": 14.44, "a": 7.342, "c": 6.429}, "minus_measured": {"volume": 0.05, "a": 0.012, "c": -0.001}, "volume_above_measured_percent": 0.3, "vCPU_hours": 0.078, "longest_run": "Our DFT code, r²SCAN+D4 relaxation (12 atoms, 45 k-points, 6 steps): 13 s on 4 vCPUs (AMD EPYC)"}, {"method": "r²SCAN+rVV10", "program": "our DFT code", "values": {"volume": 14.4, "a": 7.332, "c": 6.428}, "minus_measured": {"volume": 0.01, "a": 0.002, "c": -0.002}, "volume_above_measured_percent": 0.0, "vCPU_hours": 0.077, "longest_run": "Our DFT code, r²SCAN+rVV10 relaxation (12 atoms, 45 k-points, 6 steps): 9 s on 4 vCPUs (AMD EPYC)"}, {"method": "SCAN", "program": "VASP 6.6.1", "values": {"volume": 14.41, "a": 7.337, "c": 6.424}, "minus_measured": {"volume": 0.02, "a": 0.007, "c": -0.006}, "volume_above_measured_percent": 0.1}], "functionals with a Hubbard U": [{"method": "PBE+U", "program": "our DFT code", "values": {"volume": 14.87, "a": 7.425, "c": 6.472}, "minus_measured": {"volume": 0.48, "a": 0.095, "c": 0.042}, "volume_above_measured_percent": 3.3, "vCPU_hours": 0.1, "longest_run": "Our DFT code, PBE+U relaxation (12 atoms, 45 k-points, 6 steps): 20 s on 4 vCPUs (AMD EPYC)"}], "hybrid functionals": [{"method": "B3LYP", "program": "our DFT code", "values": {"volume": 14.85, "a": 7.417, "c": 6.481}, "minus_measured": {"volume": 0.46, "a": 0.087, "c": 0.051}, "volume_above_measured_percent": 3.2, "vCPU_hours": 0.38, "longest_run": "Our DFT code, B3LYP relaxation (12 atoms, 3×3×3 k-mesh, 5 steps): 55 s on 16 vCPUs (AMD EPYC)"}, {"method": "HSE06", "program": "our DFT code", "values": {"volume": 14.47, "a": 7.358, "c": 6.415}, "minus_measured": {"volume": 0.08, "a": 0.028, "c": -0.015}, "volume_above_measured_percent": 0.5, "vCPU_hours": 1.1, "longest_run": "Our DFT code, HSE06 relaxation (12 atoms, 3×3×3 k-mesh, 5 steps): 3.2 min on 16 vCPUs (Intel Xeon)"}, {"method": "HSE06+D3", "program": "our DFT code", "values": {"volume": 14.15, "a": 7.291, "c": 6.389}, "minus_measured": {"volume": -0.24, "a": -0.039, "c": -0.041}, "volume_above_measured_percent": -1.7, "vCPU_hours": 0.55, "longest_run": "Our DFT code, HSE06+D3 relaxation (12 atoms, 3×3×3 k-mesh, 5 steps): 78 s on 16 vCPUs (Intel Xeon)"}, {"method": "HSEsol", "program": "our DFT code", "values": {"volume": 14.12, "a": 7.297, "c": 6.367}, "minus_measured": {"volume": -0.27, "a": -0.033, "c": -0.063}, "volume_above_measured_percent": -1.9, "vCPU_hours": 0.88, "longest_run": "Our DFT code, HSEsol relaxation (12 atoms, 3×3×3 k-mesh, 6 steps): 2.6 min on 16 vCPUs (AMD EPYC)"}, {"method": "PBE0", "program": "our DFT code", "values": {"volume": 14.47, "a": 7.357, "c": 6.416}, "minus_measured": {"volume": 0.08, "a": 0.027, "c": -0.014}, "volume_above_measured_percent": 0.5, "vCPU_hours": 0.56, "longest_run": "Our DFT code, PBE0 relaxation (12 atoms, 3×3×3 k-mesh, 5 steps): 87 s on 16 vCPUs (Intel Xeon)"}, {"method": "r²SCAN0", "program": "our DFT code", "values": {"volume": 14.31, "a": 7.32, "c": 6.408}, "minus_measured": {"volume": -0.08, "a": -0.01, "c": -0.022}, "volume_above_measured_percent": -0.6, "vCPU_hours": 0.43, "longest_run": "Our DFT code, r²SCAN0 relaxation (12 atoms, 3×3×3 k-mesh, 5 steps): 43 s on 16 vCPUs (AMD EPYC)"}, {"method": "r²SCANh", "program": "our DFT code", "values": {"volume": 14.44, "a": 7.344, "c": 6.425}, "minus_measured": {"volume": 0.05, "a": 0.014, "c": -0.005}, "volume_above_measured_percent": 0.3, "vCPU_hours": 0.4, "longest_run": "Our DFT code, r²SCANh relaxation (12 atoms, 3×3×3 k-mesh, 5 steps): 58 s on 16 vCPUs (AMD EPYC)"}]}, "without_a_value": [{"methods": ["r²SCAN in ABINIT"], "why": "Our set-up doesn't run it."}, {"methods": ["r²SCAN-L in VASP"], "why": "Our set-up doesn't run it."}, {"methods": ["OFR2 in VASP"], "why": "Our set-up doesn't run it."}]}